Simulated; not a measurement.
{"formula": "Be", "space_group": "P6_3/mmc", "property": "thermal expansion", "units": {"linear thermal expansion": "10⁻⁶/K"}, "notes": ["The starting structure is a measured one from the Crystallography Open Database, with 2 atoms in the primitive cell.", "A method without structure_from relaxed the crystal itself. Its time sums all of its runs on this crystal, with any search of magnetic orders. A method with structure_from starts from that ground state, whose runs its time leaves out, and so does one with relaxed_again_from, which then relaxes the crystal by its own method. Runs on elements and free atoms, which many crystals share, are mostly left out too. Machines differ, so like runs' times can differ severalfold. K-points are counted before symmetry."], "notes_on_several_methods": [{"methods": "all", "note": "This first-order formula was chosen here over the full quasi-harmonic one because it matched measured expansions better, and this crystal may have been among those compared."}], "measured": [{"quantity": "linear thermal expansion", "value": 11.2, "conditions": "at 293 K, from the expansions along both axes, on single crystals", "source": "assessed by Corruccini and Gniewek, NBS Monograph 29, 1961"}, {"quantity": "Grüneisen parameter", "value": 1.2, "conditions": "at ambient temperature", "source": "quoted by Coe et al., Los Alamos report LA-UR-19-26662, 2020"}], "calculated": {"learned potentials": [{"method": "PET-MAD, quasi-harmonic to first order, on a structure that the potential relaxed and DFT didn't, at 300 K", "program": "the learned potential PET-MAD", "relaxed_again_from": "r²SCAN", "calculation": "quasi-harmonic phonons in a learned potential", "qualified_as": {"linear thermal expansion": "a mean over directions"}, "notes": ["The axes are those of its cell in P6_3/mmc, with a = 2.27 and c = 3.57 Å. The values along them are very unsure: the length of our pulls alone can part two equivalent directions by 10 × 10⁻⁶/K, as it did when hcp Zr was treated as orthorhombic. It leaves out electrons, spins, defects, melting and other changes of phase, and any anharmonicity beyond the modes' shift with strain."], "values": {"linear thermal expansion": 8.69, "Grüneisen parameter": 0.92}, "minus_measured": {"linear thermal expansion": -2.51, "Grüneisen parameter": -0.28}, "vCPU_hours": 0.052, "longest_run": "The learned potential PET-MAD, relaxation, and quasi-harmonic phonons in supercells (2-atom unit cell): 36 s on 4 vCPUs (Intel Xeon)"}, {"method": "PET-OMAD, quasi-harmonic to first order, on a structure that the potential relaxed and DFT didn't, at 300 K", "program": "the learned potential PET-OMAD", "relaxed_again_from": "r²SCAN", "calculation": "quasi-harmonic phonons in a learned potential", "qualified_as": {"linear thermal expansion": "a mean over directions"}, "values": {"linear thermal expansion": 14.5, "Grüneisen parameter": 1.38}, "minus_measured": {"linear thermal expansion": 3.3, "Grüneisen parameter": 0.18}, "vCPU_hours": 0.039, "longest_run": "The learned potential PET-OMAD, relaxation, and quasi-harmonic phonons in supercells (2-atom unit cell): 22 s on 4 vCPUs (Intel Xeon)", "notes_on_the_results": {"notes": ["The axes are those of its cell in P6_3/mmc, with a = 2.25 and c = 3.55 Å. The values along them are very unsure: the length of our pulls alone can part two equivalent directions by 10 × 10⁻⁶/K, as it did when hcp Zr was treated as orthorhombic."]}}, {"method": "PET-OMat, quasi-harmonic to first order, on a structure that the potential relaxed and DFT didn't, at 300 K", "program": "the learned potential PET-OMat", "relaxed_again_from": "r²SCAN", "calculation": "quasi-harmonic phonons in a learned potential", "qualified_as": {"linear thermal expansion": "a mean over directions"}, "notes": ["The axes are those of its cell in P6_3/mmc, with a = 2.26 and c = 3.56 Å. The values along them are very unsure: the length of our pulls alone can part two equivalent directions by 10 × 10⁻⁶/K, as it did when hcp Zr was treated as orthorhombic. It leaves out electrons, spins, defects, melting and other changes of phase, and any anharmonicity beyond the modes' shift with strain."], "values": {"linear thermal expansion": 35.1, "Grüneisen parameter": 1.96}, "minus_measured": {"linear thermal expansion": 23.9, "Grüneisen parameter": 0.76}, "vCPU_hours": 0.033, "longest_run": "The learned potential PET-OMat, relaxation, and quasi-harmonic phonons in supercells (2-atom unit cell): 21 s on 4 vCPUs (Intel Xeon)"}], "GGAs": [{"method": "PBEsol, quasi-harmonic to first order, at 300 K, on the crystal relaxed again in that", "program": "The DFT code; the learned potential PET-OMAD; the learned potential PET-MAD; the learned potential PET-OMat", "relaxed_again_from": "r²SCAN", "calculation": "quasi-harmonic phonons", "qualified_as": {"linear thermal expansion": "a mean over directions"}, "notes": ["Learned potentials only chose its wavevectors and screened its stability."], "values": {"linear thermal expansion": 10.7, "Grüneisen parameter": 1.15}, "minus_measured": {"linear thermal expansion": -0.5, "Grüneisen parameter": -0.05}, "vCPU_hours": 0.16, "longest_run": "PBEsol relaxation (2 atoms, 15,979 k-points, 4 steps): 10 s on 4 vCPUs (Intel Xeon)"}], "meta-GGAs": [{"method": "r²SCAN, quasi-harmonic to first order, at 300 K", "program": "The DFT code; the learned potential PET-OMAD; the learned potential PET-MAD; the learned potential PET-OMat", "structure_from": "r²SCAN", "calculation": "quasi-harmonic phonons", "qualified_as": {"linear thermal expansion": "a mean over directions"}, "notes": ["Learned potentials only chose its wavevectors and screened its stability."], "values": {"linear thermal expansion": 10.1, "Grüneisen parameter": 1.12}, "minus_measured": {"linear thermal expansion": -1.1, "Grüneisen parameter": -0.08}, "vCPU_hours": 0.26, "longest_run": "r²SCAN single point (8 atoms, 480 k-points): 18 s on 4 vCPUs (Intel Xeon)"}]}}